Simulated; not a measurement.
{"formula": "Sr2InNbO6", "space_group": "P2_1/c", "property": "cell", "units": {"volume": "Å³ per atom", "a": "Å", "b": "Å", "c": "Å", "β": "degrees"}, "notes": ["The measured volume is a single paper's, mostly at room temperature, and other papers' can differ from it by 1 or 2%.", "A calculated cell leaves out zero-point and thermal expansion, unless its method names them.", "The starting structure is a measured one from the Crystallography Open Database, with 20 atoms in the primitive cell.", "The measured cell has been carried to the calculated one's setting, which needn't be its paper's.", "A method without structure_from relaxed the crystal itself. Its time sums all of its runs on this crystal, with any search of magnetic orders. A method with structure_from starts from that ground state, whose runs its time leaves out, and so does one with relaxed_again_from, which then relaxes the crystal by its own method. Runs on elements and free atoms, which many crystals share, are mostly left out too. Machines differ, so like runs' times can differ severalfold. K-points are counted before symmetry."], "measured": [{"quantity": "volume", "value": 13.35, "conditions": "at an unlisted temperature", "source": "Journal of Solid State Chemistry 179, 551, 2006; COD 1528928"}, {"quantity": "a", "value": 5.735, "conditions": "at an unlisted temperature", "source": "Journal of Solid State Chemistry 179, 551, 2006; COD 1528928"}, {"quantity": "b", "value": 5.742, "conditions": "at an unlisted temperature", "source": "Journal of Solid State Chemistry 179, 551, 2006; COD 1528928"}, {"quantity": "c", "value": 9.933, "conditions": "at an unlisted temperature", "source": "Journal of Solid State Chemistry 179, 551, 2006; COD 1528928"}, {"quantity": "β", "value": 125.26, "conditions": "at an unlisted temperature", "source": "Journal of Solid State Chemistry 179, 551, 2006; COD 1528928"}], "calculated": {"the local density approximation": [{"method": "LDA", "program": "dft", "values": {"volume": 12.9, "a": 5.646, "b": 5.708, "c": 9.801, "β": 125.25}, "minus_measured": {"volume": -0.45, "a": -0.089, "b": -0.034, "c": -0.132, "β": -0.01}, "volume_above_measured_percent": -3.4, "vCPU_hours": 0.17, "longest_run": "LDA single point with band energies (20 atoms, 36 k-points, bands at 97 k-points): 24 s on 16 vCPUs (Intel Xeon)"}], "GGAs": [{"method": "BLYP", "program": "dft", "values": {"volume": 14.19, "a": 5.825, "b": 5.895, "c": 10.116, "β": 125.23}, "minus_measured": {"volume": 0.84, "a": 0.09, "b": 0.153, "c": 0.183, "β": -0.03}, "volume_above_measured_percent": 6.2, "vCPU_hours": 0.15, "longest_run": "BLYP single point with band energies (20 atoms, 36 k-points, bands at 97 k-points): 21 s on 16 vCPUs (Intel Xeon)"}, {"method": "PBE", "program": "dft", "values": {"volume": 13.77, "a": 5.772, "b": 5.83, "c": 10.023, "β": 125.26}, "minus_measured": {"volume": 0.42, "a": 0.037, "b": 0.088, "c": 0.09, "β": 0.0}, "volume_above_measured_percent": 3.1, "vCPU_hours": 0.14, "longest_run": "PBE single point with band energies (20 atoms, 36 k-points, bands at 97 k-points): 20 s on 16 vCPUs (Intel Xeon)"}, {"method": "PBEsol", "program": "dft", "values": {"volume": 13.28, "a": 5.702, "b": 5.761, "c": 9.9, "β": 125.26}, "minus_measured": {"volume": -0.07, "a": -0.033, "b": 0.019, "c": -0.033, "β": 0.0}, "volume_above_measured_percent": -0.6, "vCPU_hours": 0.088, "longest_run": "PBEsol single point (20 atoms, 150 k-points): 15 s on 4 vCPUs (AMD EPYC)"}, {"method": "revPBE", "program": "dft", "values": {"volume": 14.05, "a": 5.811, "b": 5.869, "c": 10.093, "β": 125.26}, "minus_measured": {"volume": 0.7, "a": 0.076, "b": 0.127, "c": 0.16, "β": 0.0}, "volume_above_measured_percent": 5.2, "vCPU_hours": 0.16, "longest_run": "revPBE single point with band energies (20 atoms, 36 k-points, bands at 97 k-points): 21 s on 16 vCPUs (Intel Xeon)"}, {"method": "RPBE", "program": "dft", "values": {"volume": 14.16, "a": 5.826, "b": 5.883, "c": 10.118, "β": 125.26}, "minus_measured": {"volume": 0.81, "a": 0.091, "b": 0.141, "c": 0.185, "β": 0.0}, "volume_above_measured_percent": 6.0, "vCPU_hours": 0.17, "longest_run": "RPBE single point with band energies (20 atoms, 36 k-points, bands at 97 k-points): 23 s on 16 vCPUs (Intel Xeon)"}], "GGAs with dispersion forces": [{"method": "PBE+D3", "program": "dft", "values": {"volume": 13.5, "a": 5.736, "b": 5.789, "c": 9.957, "β": 125.26}, "minus_measured": {"volume": 0.15, "a": 0.001, "b": 0.047, "c": 0.024, "β": 0.0}, "volume_above_measured_percent": 1.1, "vCPU_hours": 0.27, "longest_run": "PBE+D3 single point with band energies (20 atoms, 36 k-points, bands at 97 k-points): 49 s on 16 vCPUs (Intel Xeon)"}, {"method": "revPBE+D3", "program": "dft", "values": {"volume": 13.53, "a": 5.742, "b": 5.791, "c": 9.967, "β": 125.26}, "minus_measured": {"volume": 0.18, "a": 0.007, "b": 0.049, "c": 0.034, "β": 0.0}, "volume_above_measured_percent": 1.3, "vCPU_hours": 0.088, "longest_run": "revPBE+D3 single point (20 atoms, 150 k-points): 15 s on 4 vCPUs (AMD EPYC)"}], "meta-GGAs": [{"method": "r²SCAN", "program": "dft", "values": {"volume": 13.43, "a": 5.734, "b": 5.769, "c": 9.947, "β": 125.29}, "minus_measured": {"volume": 0.08, "a": -0.001, "b": 0.027, "c": 0.014, "β": 0.03}, "volume_above_measured_percent": 0.6, "vCPU_hours": 0.33, "longest_run": "r²SCAN single point (20 atoms, 150 k-points): 30 s on 16 vCPUs (Intel Xeon)"}, {"method": "r²SCAN+D3", "program": "dft", "values": {"volume": 13.31, "a": 5.718, "b": 5.751, "c": 9.917, "β": 125.3}, "minus_measured": {"volume": -0.04, "a": -0.017, "b": 0.009, "c": -0.016, "β": 0.04}, "volume_above_measured_percent": -0.3, "vCPU_hours": 0.27, "longest_run": "r²SCAN+D3 single point (20 atoms, 150 k-points): 17 s on 16 vCPUs (Intel Xeon)"}, {"method": "r²SCAN+D4", "program": "dft", "values": {"volume": 13.35, "a": 5.724, "b": 5.757, "c": 9.926, "β": 125.3}, "minus_measured": {"volume": 0.0, "a": -0.011, "b": 0.015, "c": -0.007, "β": 0.04}, "volume_above_measured_percent": -0.1, "vCPU_hours": 0.21, "longest_run": "r²SCAN+D4 single point with band energies (20 atoms, 36 k-points, bands at 97 k-points): 18 s on 16 vCPUs (Intel Xeon)"}, {"method": "r²SCAN+rVV10", "program": "dft", "values": {"volume": 13.31, "a": 5.72, "b": 5.75, "c": 9.918, "β": 125.31}, "minus_measured": {"volume": -0.04, "a": -0.015, "b": 0.008, "c": -0.015, "β": 0.05}, "volume_above_measured_percent": -0.3, "vCPU_hours": 0.32, "longest_run": "r²SCAN+rVV10 single point with band energies (20 atoms, 36 k-points, bands at 97 k-points): 19 s on 16 vCPUs (Intel Xeon)"}], "hybrid functionals": [{"method": "B3LYP", "program": "dft", "values": {"volume": 13.71, "a": 5.767, "b": 5.818, "c": 10.009, "β": 125.26}, "minus_measured": {"volume": 0.36, "a": 0.032, "b": 0.076, "c": 0.076, "β": 0.0}, "volume_above_measured_percent": 2.7, "vCPU_hours": 0.61, "longest_run": "B3LYP single point with band energies (20 atoms, 24 k-points, bands at 4 k-points): 40 s on 16 vCPUs (Intel Xeon)"}, {"method": "HSE06", "program": "dft", "values": {"volume": 13.34, "a": 5.717, "b": 5.76, "c": 9.921, "β": 125.27}, "minus_measured": {"volume": -0.01, "a": -0.018, "b": 0.018, "c": -0.012, "β": 0.01}, "volume_above_measured_percent": -0.1, "vCPU_hours": 0.93, "longest_run": "r²SCAN single point with band energies (20 atoms, 36 k-points, bands at 97 k-points): 56 s on 16 vCPUs (Intel Xeon)"}, {"method": "HSE06+D3", "program": "dft", "values": {"volume": 13.01, "a": 5.671, "b": 5.71, "c": 9.84, "β": 125.27}, "minus_measured": {"volume": -0.34, "a": -0.064, "b": -0.032, "c": -0.093, "β": 0.01}, "volume_above_measured_percent": -2.6, "vCPU_hours": 0.74, "longest_run": "HSE06 single point with band energies (20 atoms, 24 k-points, bands at 6 k-points): 52 s on 16 vCPUs (Intel Xeon)"}, {"method": "HSEsol", "program": "dft", "values": {"volume": 13.02, "a": 5.672, "b": 5.714, "c": 9.84, "β": 125.27}, "minus_measured": {"volume": -0.33, "a": -0.063, "b": -0.028, "c": -0.093, "β": 0.01}, "volume_above_measured_percent": -2.5, "vCPU_hours": 1.4, "longest_run": "HSEsol relaxation (20 atoms, 12 k-points, 6 steps): 89 s on 16 vCPUs (AMD EPYC)"}, {"method": "PBE0", "program": "dft", "values": {"volume": 13.33, "a": 5.716, "b": 5.758, "c": 9.918, "β": 125.27}, "minus_measured": {"volume": -0.02, "a": -0.019, "b": 0.016, "c": -0.015, "β": 0.01}, "volume_above_measured_percent": -0.2, "vCPU_hours": 0.63, "longest_run": "PBE0 relaxation (20 atoms, 12 k-points, 4 steps): 33 s on 16 vCPUs (Intel Xeon)"}, {"method": "r²SCAN0", "program": "dft", "values": {"volume": 13.18, "a": 5.703, "b": 5.728, "c": 9.886, "β": 125.31}, "minus_measured": {"volume": -0.17, "a": -0.032, "b": -0.014, "c": -0.047, "β": 0.05}, "volume_above_measured_percent": -1.3, "vCPU_hours": 0.54, "longest_run": "r²SCAN0 relaxation (20 atoms, 12 k-points, 5 steps): 33 s on 16 vCPUs (Intel Xeon)"}, {"method": "r²SCANh", "program": "dft", "values": {"volume": 13.32, "a": 5.721, "b": 5.751, "c": 9.921, "β": 125.3}, "minus_measured": {"volume": -0.03, "a": -0.014, "b": 0.009, "c": -0.012, "β": 0.04}, "volume_above_measured_percent": -0.2, "vCPU_hours": 0.57, "longest_run": "r²SCAN single point (20 atoms, 150 k-points): 30 s on 16 vCPUs (Intel Xeon)"}]}}